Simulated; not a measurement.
{"formula": "CdCr2S4", "space_group": "Fd-3m", "property": "magnetic order and moments", "units": {"net spin moment": "μB per formula unit"}, "notes": ["A real order can be non-collinear, or repeat over a longer distance than any of the few arrangements that are calculated.", "A measured moment includes the orbital part, which a calculation without spin–orbit coupling leaves out.", "The measured volume is a single paper's, mostly at room temperature, and other papers' can differ from it by 1 or 2%.", "A ground state's magnetic order is among collinear orders.", "A ground state's net spin moment is of the spins alone.", "A hybrid's magnetic order is among a few collinear orders from r²SCAN's search.", "The starting structure is a measured one from the Crystallography Open Database, with 14 atoms in the primitive cell.", "The ground states with a U are in PBE+U (U = 2.8 eV on Cr).", "Each ground state has the lowest of a few collinear magnetic orders, which needn't be the real crystal's.", "A method without structure_from relaxed the crystal itself. Its time sums all of its runs on this crystal, with any search of magnetic orders. A method with structure_from starts from that ground state, whose runs its time leaves out, and so does one with relaxed_again_from, which then relaxes the crystal by its own method. Runs on elements and free atoms, which many crystals share, are mostly left out too. Machines differ, so like runs' times can differ severalfold. K-points are counted before symmetry."], "caution": "Some of these results are doubtful; see the notes after them.", "measured": [{"quantity": "magnetic order", "value": "ferromagnetic", "conditions": "at 2 K, by SQUID magnetometry, on single crystals", "source": "Hemberger et al., arXiv:cond-mat/0503434, 2005"}, {"quantity": "net moment", "value": 6, "conditions": "at 2 K, by SQUID magnetometry, on a single crystal", "source": "Hemberger et al., 2005"}], "calculated": {"the local density approximation": [{"method": "LDA", "program": "our DFT code", "qualified_as": {"net spin moment": "in its own antiferromagnetic order"}, "values": {"magnetic order": "antiferromagnetic", "net spin moment": 0.0}, "minus_measured": {"net spin moment": -6.0}, "volume_above_measured_percent": -5.7, "vCPU_hours": 3.2, "longest_run": "Our DFT code, LDA single point with band energies (28 atoms, 216 k-points, bands at 46 k-points, spin-polarised): 3.1 min on 16 vCPUs (AMD EPYC)"}], "GGAs": [{"method": "AM05", "program": "VASP 6.6.1", "values": {"magnetic order": "ferromagnetic", "net spin moment": 6.0}, "minus_measured": {"net spin moment": 0.0}, "volume_above_measured_percent": -1.5}, {"method": "BLYP", "program": "our DFT code", "values": {"magnetic order": "ferromagnetic", "net spin moment": 6.0}, "minus_measured": {"net spin moment": 0.0}, "volume_above_measured_percent": 8.6, "vCPU_hours": 0.89, "longest_run": "Our DFT code, BLYP relaxation (28 atoms, 25 k-points, spin-polarised, 4 steps): 72 s on 16 vCPUs (AMD EPYC)"}, {"method": "PBE", "program": "VASP 6.6.1", "values": {"magnetic order": "ferromagnetic", "net spin moment": 6.0}, "minus_measured": {"net spin moment": 0.0}, "volume_above_measured_percent": 2.9}, {"method": "PBE", "program": "our DFT code", "values": {"magnetic order": "ferromagnetic", "net spin moment": 6.0}, "minus_measured": {"net spin moment": 0.0}, "volume_above_measured_percent": 2.7, "vCPU_hours": 0.38, "longest_run": "Our DFT code, PBE single point (28 atoms, 108 k-points, spin-polarised): 31 s on 16 vCPUs (Intel Xeon)"}, {"method": "PBEsol", "program": "our DFT code", "values": {"magnetic order": "ferromagnetic", "net spin moment": 6.0}, "minus_measured": {"net spin moment": 0.0}, "volume_above_measured_percent": -2.0, "vCPU_hours": 1.5, "longest_run": "Our DFT code, PBEsol relaxation (28 atoms, 32 k-points, spin-polarised, 5 steps): 94 s on 16 vCPUs (Intel Xeon)"}, {"method": "PBEsol", "program": "VASP 6.6.1", "qualified_as": {"magnetic order": "undecided"}, "values": {"magnetic order": "ferromagnetic", "net spin moment": 6.0}, "minus_measured": {"net spin moment": 0.0}, "volume_above_measured_percent": -1.9}, {"method": "revPBE", "program": "our DFT code", "values": {"magnetic order": "ferromagnetic", "net spin moment": 6.0}, "minus_measured": {"net spin moment": 0.0}, "volume_above_measured_percent": 5.4, "vCPU_hours": 0.72, "longest_run": "Our DFT code, revPBE relaxation (28 atoms, 25 k-points, spin-polarised, 4 steps): 55 s on 16 vCPUs (AMD EPYC)"}, {"method": "RPBE", "program": "our DFT code", "values": {"magnetic order": "ferromagnetic", "net spin moment": 6.0}, "minus_measured": {"net spin moment": 0.0}, "volume_above_measured_percent": 6.4, "vCPU_hours": 0.85, "longest_run": "Our DFT code, RPBE relaxation (28 atoms, 25 k-points, spin-polarised, 4 steps): 71 s on 16 vCPUs (Intel Xeon)"}], "GGAs with dispersion forces": [{"method": "BEEF-vdW", "program": "VASP 6.6.1", "values": {"magnetic order": "ferromagnetic", "net spin moment": 6.0}, "minus_measured": {"net spin moment": 0.0}, "volume_above_measured_percent": 4.9}, {"method": "optB86b-vdW", "program": "VASP 6.6.1", "values": {"magnetic order": "ferromagnetic", "net spin moment": 6.0}, "minus_measured": {"net spin moment": 0.0}, "volume_above_measured_percent": 0.7}, {"method": "optB88-vdW", "program": "VASP 6.6.1", "values": {"magnetic order": "ferromagnetic", "net spin moment": 6.0}, "minus_measured": {"net spin moment": 0.0}, "volume_above_measured_percent": 2.5}, {"method": "PBE+D3", "program": "our DFT code", "caution": "Some of these results are doubtful; see the notes after them.", "values": {"magnetic order": "ferromagnetic", "net spin moment": 6.0}, "minus_measured": {"net spin moment": 0.0}, "volume_above_measured_percent": -1.2, "vCPU_hours": 0.96, "longest_run": "Our DFT code, PBE+D3 single point (28 atoms, 108 k-points, spin-polarised): 62 s on 16 vCPUs (Intel Xeon)"}, {"method": "rev-vdW-DF2", "program": "VASP 6.6.1", "values": {"magnetic order": "ferromagnetic", "net spin moment": 6.0}, "minus_measured": {"net spin moment": 0.0}, "volume_above_measured_percent": 0.9}, {"method": "revPBE+D3", "program": "our DFT code", "caution": "Some of these results are doubtful; see the notes after them.", "values": {"magnetic order": "ferromagnetic", "net spin moment": 6.0}, "minus_measured": {"net spin moment": 0.0}, "volume_above_measured_percent": -2.1, "vCPU_hours": 0.64, "longest_run": "Our DFT code, revPBE+D3 relaxation (14 atoms, 4×4×4 k-mesh, spin-polarised, 8 steps): 48 s on 4 vCPUs (Intel Xeon)"}, {"method": "rVV10", "program": "VASP 6.6.1", "qualified_as": {"magnetic order": "undecided"}, "values": {"magnetic order": "ferromagnetic", "net spin moment": 6.0}, "minus_measured": {"net spin moment": 0.0}, "volume_above_measured_percent": 4.2}, {"method": "vdW-DF-cx", "program": "VASP 6.6.1", "values": {"magnetic order": "ferromagnetic", "net spin moment": 6.0}, "minus_measured": {"net spin moment": 0.0}, "volume_above_measured_percent": -0.6}, {"method": "vdW-DF2", "program": "VASP 6.6.1", "values": {"magnetic order": "ferromagnetic", "net spin moment": 6.0}, "minus_measured": {"net spin moment": 0.0}, "volume_above_measured_percent": 10.7}, {"method": "vdW-DF3-opt2", "program": "VASP 6.6.1", "values": {"magnetic order": "ferromagnetic", "net spin moment": 6.0}, "minus_measured": {"net spin moment": 0.0}, "volume_above_measured_percent": 0.3}], "meta-GGAs": [{"method": "LAK", "program": "VASP 6.6.1", "values": {"magnetic order": "ferromagnetic", "net spin moment": 6.0}, "minus_measured": {"net spin moment": 0.0}, "volume_above_measured_percent": 6.2}, {"method": "MS2", "program": "VASP 6.6.1", "values": {"magnetic order": "ferromagnetic", "net spin moment": 6.0}, "minus_measured": {"net spin moment": 0.0}, "volume_above_measured_percent": 1.6}, {"method": "OFR2", "program": "VASP 6.6.1", "values": {"magnetic order": "ferromagnetic", "net spin moment": 6.0}, "minus_measured": {"net spin moment": 0.0}, "volume_above_measured_percent": -0.3}, {"method": "revTPSS", "program": "VASP 6.6.1", "values": {"magnetic order": "ferromagnetic", "net spin moment": 6.0}, "minus_measured": {"net spin moment": 0.0}, "volume_above_measured_percent": 1.6}, {"method": "r²SCAN", "program": "our DFT code", "values": {"magnetic order": "ferromagnetic", "net spin moment": 6.0}, "minus_measured": {"net spin moment": 0.0}, "volume_above_measured_percent": 2.0, "vCPU_hours": 0.92, "longest_run": "Our DFT code, r²SCAN relaxation (28 atoms, 25 k-points, spin-polarised, 4 steps): 78 s on 16 vCPUs (Intel Xeon)"}, {"method": "r²SCAN", "program": "VASP 6.6.1", "values": {"magnetic order": "ferromagnetic", "net spin moment": 6.0}, "minus_measured": {"net spin moment": 0.0}, "volume_above_measured_percent": 2.0}, {"method": "r²SCAN", "program": "ABINIT 10.8.3", "values": {"magnetic order": "ferromagnetic", "net spin moment": 6.0}, "minus_measured": {"net spin moment": 0.0}, "volume_above_measured_percent": 2.2}, {"method": "r²SCAN+D3", "program": "our DFT code", "caution": "Some of these results are doubtful; see the notes after them.", "values": {"magnetic order": "ferromagnetic", "net spin moment": 6.0}, "minus_measured": {"net spin moment": 0.0}, "volume_above_measured_percent": 0.2, "vCPU_hours": 1.1, "longest_run": "Our DFT code, r²SCAN+D3 relaxation (28 atoms, 25 k-points, spin-polarised, 4 steps): 78 s on 16 vCPUs (Intel Xeon)"}, {"method": "r²SCAN+D4", "program": "our DFT code", "values": {"magnetic order": "ferromagnetic", "net spin moment": 6.0}, "minus_measured": {"net spin moment": 0.0}, "volume_above_measured_percent": 0.7, "vCPU_hours": 0.81, "longest_run": "Our DFT code, r²SCAN+D4 single point with band energies (14 atoms, 6×6×6 k-mesh, bands at 9 k-points, spin-polarised): 67 s on 4 vCPUs (AMD EPYC)"}, {"method": "r²SCAN+rVV10", "program": "our DFT code", "values": {"magnetic order": "ferromagnetic", "net spin moment": 6.0}, "minus_measured": {"net spin moment": 0.0}, "volume_above_measured_percent": 0.8, "vCPU_hours": 1.5, "longest_run": "Our DFT code, r²SCAN+rVV10 relaxation (28 atoms, 25 k-points, spin-polarised, 4 steps): 2.0 min on 16 vCPUs (AMD EPYC)"}, {"method": "SCAN", "program": "VASP 6.6.1", "values": {"magnetic order": "ferromagnetic", "net spin moment": 6.0}, "minus_measured": {"net spin moment": 0.0}, "volume_above_measured_percent": 1.4}], "functionals with a Hubbard U": [{"method": "PBE+U", "program": "our DFT code", "values": {"magnetic order": "ferromagnetic", "net spin moment": 6.0}, "minus_measured": {"net spin moment": 0.0}, "volume_above_measured_percent": 5.1, "vCPU_hours": 1.4, "longest_run": "Our DFT code, PBE+U relaxation (28 atoms, 108 k-points, spin-polarised, 4 steps): 2.8 min on 16 vCPUs (Intel Xeon)"}], "hybrid functionals": [{"method": "B3LYP", "program": "our DFT code", "values": {"magnetic order": "ferromagnetic", "net spin moment": 6.0}, "minus_measured": {"net spin moment": 0.0}, "volume_above_measured_percent": 6.3, "vCPU_hours": 11, "longest_run": "Our DFT code, B3LYP relaxation (28 atoms, 16 k-points, spin-polarised, 5 steps): 14 min on 16 vCPUs (AMD EPYC)"}, {"method": "HSE06", "program": "our DFT code", "values": {"magnetic order": "ferromagnetic", "net spin moment": 6.0}, "minus_measured": {"net spin moment": 0.0}, "volume_above_measured_percent": 2.0, "vCPU_hours": 9.0, "longest_run": "Our DFT code, HSE06 relaxation (28 atoms, 16 k-points, spin-polarised, 4 steps): 10 min on 16 vCPUs (AMD EPYC)"}, {"method": "HSE06+D3", "program": "our DFT code", "caution": "Some of these results are doubtful; see the notes after them.", "values": {"magnetic order": "ferromagnetic", "net spin moment": 6.0}, "minus_measured": {"net spin moment": 0.0}, "volume_above_measured_percent": -2.0, "vCPU_hours": 9.2, "longest_run": "Our DFT code, HSE06+D3 relaxation (28 atoms, 16 k-points, spin-polarised, 5 steps): 9.4 min on 16 vCPUs (AMD EPYC)"}, {"method": "HSEsol", "program": "our DFT code", "values": {"magnetic order": "ferromagnetic", "net spin moment": 6.0}, "minus_measured": {"net spin moment": 0.0}, "volume_above_measured_percent": -1.2, "vCPU_hours": 8.4, "longest_run": "Our DFT code, HSEsol relaxation (28 atoms, 16 k-points, spin-polarised, 4 steps): 9.3 min on 16 vCPUs (AMD EPYC)"}, {"method": "PBE0", "program": "our DFT code", "values": {"magnetic order": "ferromagnetic", "net spin moment": 6.0}, "minus_measured": {"net spin moment": 0.0}, "volume_above_measured_percent": 1.8, "vCPU_hours": 9.4, "longest_run": "Our DFT code, PBE0 relaxation (28 atoms, 16 k-points, spin-polarised, 4 steps): 11 min on 16 vCPUs (AMD EPYC)"}, {"method": "r²SCAN0", "program": "our DFT code", "values": {"magnetic order": "ferromagnetic", "net spin moment": 6.0}, "minus_measured": {"net spin moment": 0.0}, "volume_above_measured_percent": 1.6, "vCPU_hours": 8.7, "longest_run": "Our DFT code, r²SCAN0 relaxation (28 atoms, 16 k-points, spin-polarised, 4 steps): 9.2 min on 16 vCPUs (AMD EPYC)"}, {"method": "r²SCANh", "program": "our DFT code", "values": {"magnetic order": "ferromagnetic", "net spin moment": 6.0}, "minus_measured": {"net spin moment": 0.0}, "volume_above_measured_percent": 1.8, "vCPU_hours": 7.2, "longest_run": "Our DFT code, r²SCANh relaxation (28 atoms, 16 k-points, spin-polarised, 4 steps): 7.4 min on 16 vCPUs (AMD EPYC)"}]}, "without_a_value": [{"methods": ["r²SCAN-L in VASP"], "why": "It gave no result. The electrons settled in another state when the bands were calculated."}], "notes_on_the_results": {"notes_on_several_methods": [{"methods": ["PBE+D3", "revPBE+D3", "r²SCAN+D3", "HSE06+D3"], "note": "D3's coefficients change steeply with this crystal's size, which may have given it a false cell, energy, modulus or magnetic order."}]}}